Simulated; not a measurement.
{"formula": "Li2O", "space_group": "Fm-3m", "property": "permittivity and refractive index", "units": {}, "notes": ["A static permittivity can change greatly with temperature where a phonon is soft.", "An index that is measured with visible or near-infrared light lies above its long-wavelength limit, and the more so the nearer the light is to the gap.", "The starting structure is a measured one from the Crystallography Open Database, with 3 atoms in the primitive cell.", "A method without structure_from relaxed the crystal itself. Its time sums all of its runs on this crystal, with any search of magnetic orders. A method with structure_from starts from that ground state, whose runs its time leaves out, and so does one with relaxed_again_from, which then relaxes the crystal by its own method. Runs on elements and free atoms, which many crystals share, are mostly left out too. Machines differ, so like runs' times can differ severalfold. K-points are counted before symmetry."], "measured": [{"quantity": "static permittivity", "value": 8.06, "conditions": "by infrared reflectivity, on a single crystal", "source": "quoted by Shannon et al., American Mineralogist, 1992"}, {"quantity": "electronic permittivity", "value": 2.68, "conditions": "on a single crystal", "source": "quoted by Sony and Shukla, arXiv:0801.3308, 2008"}, {"quantity": "refractive index", "value": 1.644, "conditions": "for light of 589 nm", "source": "quoted by Wikipedia"}], "calculated": {"hybrid functionals": [{"method": "r²SCAN with independent particles and HSE06's gap", "program": "dft", "structure_from": "r²SCAN", "calculation": "an absorption spectrum", "values": {"electronic permittivity": 2.6}, "minus_measured": {"electronic permittivity": -0.08}, "vCPU_hours": 0.051, "longest_run": "HSE06 single point with band energies (3 atoms, 6×6×6 k-mesh, bands at 1 k-point): 9 s on 16 vCPUs (Intel Xeon)", "time_is_shared_with": ["r²SCAN with independent particles and HSE06's gap, at 589 nm", "r²SCAN with independent particles and HSE06's gap, at long wavelengths"]}, {"method": "r²SCAN with independent particles and HSE06's gap, at 589 nm", "program": "dft", "structure_from": "r²SCAN", "calculation": "an absorption spectrum", "values": {"refractive index": 1.63}, "minus_measured": {"refractive index": -0.01}, "vCPU_hours": 0.051, "longest_run": "HSE06 single point with band energies (3 atoms, 6×6×6 k-mesh, bands at 1 k-point): 9 s on 16 vCPUs (Intel Xeon)", "time_is_shared_with": ["r²SCAN with independent particles and HSE06's gap", "r²SCAN with independent particles and HSE06's gap, at long wavelengths"]}, {"method": "r²SCAN with independent particles and HSE06's gap, at long wavelengths", "program": "dft", "structure_from": "r²SCAN", "calculation": "an absorption spectrum", "qualified_as": {"refractive index": "not at the measured wavelength"}, "values": {"refractive index": 1.61}, "vCPU_hours": 0.051, "longest_run": "HSE06 single point with band energies (3 atoms, 6×6×6 k-mesh, bands at 1 k-point): 9 s on 16 vCPUs (Intel Xeon)", "time_is_shared_with": ["r²SCAN with independent particles and HSE06's gap", "r²SCAN with independent particles and HSE06's gap, at 589 nm"]}]}}